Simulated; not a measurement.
{"formula": "TeO2", "space_group": "P4_12_12", "property": "permittivity and refractive index", "units": {}, "notes": ["A static permittivity can change greatly with temperature where a phonon is soft.", "An index that is measured with visible or near-infrared light lies above its long-wavelength limit, and the more so the nearer the light is to the gap.", "The starting structure is a measured one from the Crystallography Open Database, with 12 atoms in the primitive cell.", "A method without structure_from relaxed the crystal itself. Its time sums all of its runs on this crystal, with any search of magnetic orders. A method with structure_from starts from that ground state, whose runs its time leaves out, and so does one with relaxed_again_from, which then relaxes the crystal by its own method. Runs on elements and free atoms, which many crystals share, are mostly left out too. Machines differ, so like runs' times can differ severalfold. K-points are counted before symmetry."], "notes_on_several_methods": [{"methods": ["B3LYP", "HSE06", "HSE06+D3", "HSEsol", "PBE0", "r²SCAN0", "r²SCANh"], "note": "The force constants come from a coarser k-mesh than usual, and are corrected by the change that r²SCAN shows between the two."}], "caution": "Some of these results are doubtful; see the notes after them.", "measured": [{"quantity": "static permittivity along c", "value": 25.75, "conditions": "along c, at 4 K or below, by microwave whispering-gallery resonance, on a single crystal", "source": "Holt et al., arXiv:2607.08668, 2026"}, {"quantity": "static permittivity in the basal plane", "value": 20.9, "conditions": "in the basal plane, at 4 K or below, by microwave whispering-gallery resonance, on a single crystal", "source": "Holt et al., arXiv:2607.08668, 2026"}, {"quantity": "refractive index along c", "value": 2.348, "conditions": "for light of 1,060 nm polarised along c", "source": "quoted by Tretiakov et al., Acta Physica Polonica A, 2015"}, {"quantity": "refractive index in the basal plane", "value": 2.204, "conditions": "for light of 1,060 nm polarised in the basal plane", "source": "quoted by Tretiakov et al., Acta Physica Polonica A, 2015"}], "calculated": {"the local density approximation": [{"method": "LDA", "program": "our DFT code", "structure_from": "LDA", "calculation": "the dielectric response", "qualified_as": {"refractive index along c": "of the electrons alone, at long wavelengths; not at the measured wavelength", "refractive index in the basal plane": "of the electrons alone, at long wavelengths; not at the measured wavelength"}, "values": {"static permittivity along c": 27.9, "static permittivity in the basal plane": 26.5, "refractive index along c": 2.6, "refractive index in the basal plane": 2.42}, "minus_measured": {"static permittivity along c": 2.1, "static permittivity in the basal plane": 5.6}, "vCPU_hours": 0.11, "longest_run": "Our DFT code, LDA DFPT Γ-point phonons, permittivity and Born charges with their ground state (12 atoms, 75 k-points, 144-point k-mesh for the field's response in a reduced basis): 96 s on 4 vCPUs (AMD EPYC)"}], "GGAs": [{"method": "BLYP", "program": "our DFT code", "structure_from": "BLYP", "calculation": "the dielectric response", "qualified_as": {"refractive index along c": "of the electrons alone, at long wavelengths; not at the measured wavelength", "refractive index in the basal plane": "of the electrons alone, at long wavelengths; not at the measured wavelength"}, "values": {"static permittivity along c": 34.8, "static permittivity in the basal plane": 20.4, "refractive index along c": 2.35, "refractive index in the basal plane": 2.22}, "minus_measured": {"static permittivity along c": 9.0, "static permittivity in the basal plane": -0.5}, "vCPU_hours": 0.8, "longest_run": "Our DFT code, BLYP DFPT Γ-point phonons, permittivity and Born charges with their ground state (12 atoms, 72 k-points, 96-point k-mesh for the field's response in a reduced basis): 3.0 min on 16 vCPUs (Intel Xeon)"}, {"method": "PBE", "program": "our DFT code", "structure_from": "PBE", "calculation": "the dielectric response", "qualified_as": {"refractive index along c": "of the electrons alone, at long wavelengths; not at the measured wavelength", "refractive index in the basal plane": "of the electrons alone, at long wavelengths; not at the measured wavelength"}, "values": {"static permittivity along c": 29.0, "static permittivity in the basal plane": 22.3, "refractive index along c": 2.44, "refractive index in the basal plane": 2.3}, "minus_measured": {"static permittivity along c": 3.2, "static permittivity in the basal plane": 1.4}, "vCPU_hours": 0.58, "longest_run": "Our DFT code, PBE DFPT Γ-point phonons, permittivity and Born charges with their ground state (12 atoms, 72 k-points, 96-point k-mesh for the field's response in a reduced basis): 2.2 min on 16 vCPUs (Intel Xeon)"}, {"method": "PBEsol", "program": "our DFT code", "structure_from": "PBEsol", "calculation": "the dielectric response", "qualified_as": {"refractive index along c": "of the electrons alone, at long wavelengths; not at the measured wavelength", "refractive index in the basal plane": "of the electrons alone, at long wavelengths; not at the measured wavelength"}, "values": {"static permittivity along c": 27.9, "static permittivity in the basal plane": 25.4, "refractive index along c": 2.57, "refractive index in the basal plane": 2.4}, "minus_measured": {"static permittivity along c": 2.1, "static permittivity in the basal plane": 4.5}, "vCPU_hours": 0.2, "longest_run": "Our DFT code, PBEsol DFPT Γ-point phonons, permittivity and Born charges with their ground state (12 atoms, 96 k-points, 384-point k-mesh for the field's response in a reduced basis): 45 s on 16 vCPUs (AMD EPYC)"}, {"method": "revPBE", "program": "our DFT code", "structure_from": "revPBE", "calculation": "the dielectric response", "qualified_as": {"refractive index along c": "of the electrons alone, at long wavelengths; not at the measured wavelength", "refractive index in the basal plane": "of the electrons alone, at long wavelengths; not at the measured wavelength"}, "values": {"static permittivity along c": 33.3, "static permittivity in the basal plane": 18.7, "refractive index along c": 2.33, "refractive index in the basal plane": 2.2}, "minus_measured": {"static permittivity along c": 7.5, "static permittivity in the basal plane": -2.2}, "vCPU_hours": 0.23, "longest_run": "Our DFT code, revPBE DFPT Γ-point phonons, permittivity and Born charges with their ground state (12 atoms, 72 k-points, 96-point k-mesh for the field's response in a reduced basis): 52 s on 16 vCPUs (AMD EPYC)"}, {"method": "RPBE", "program": "our DFT code", "structure_from": "RPBE", "calculation": "the dielectric response", "qualified_as": {"refractive index along c": "of the electrons alone, at long wavelengths; not at the measured wavelength", "refractive index in the basal plane": "of the electrons alone, at long wavelengths; not at the measured wavelength"}, "values": {"static permittivity along c": 36.5, "static permittivity in the basal plane": 17.4, "refractive index along c": 2.29, "refractive index in the basal plane": 2.16}, "minus_measured": {"static permittivity along c": 10.8, "static permittivity in the basal plane": -3.5}, "vCPU_hours": 1.0, "longest_run": "Our DFT code, RPBE DFPT Γ-point phonons, permittivity and Born charges with their ground state (12 atoms, 64 k-points, 64-point k-mesh for the field's response in a reduced basis): 3.9 min on 16 vCPUs (AMD EPYC)"}], "GGAs with dispersion forces": [{"method": "PBE+D3", "program": "our DFT code", "structure_from": "PBE+D3", "calculation": "the dielectric response", "qualified_as": {"refractive index along c": "of the electrons alone, at long wavelengths; not at the measured wavelength", "refractive index in the basal plane": "of the electrons alone, at long wavelengths; not at the measured wavelength"}, "values": {"static permittivity along c": 28.4, "static permittivity in the basal plane": 24.7, "refractive index along c": 2.54, "refractive index in the basal plane": 2.37}, "minus_measured": {"static permittivity along c": 2.6, "static permittivity in the basal plane": 3.8}, "vCPU_hours": 0.37, "longest_run": "Our DFT code, PBE+D3 DFPT Γ-point phonons, permittivity and Born charges with their ground state (12 atoms, 96 k-points, 384-point k-mesh for the field's response in a reduced basis): 83 s on 16 vCPUs (Intel Xeon)"}, {"method": "revPBE+D3", "program": "our DFT code", "structure_from": "revPBE+D3", "calculation": "the dielectric response", "qualified_as": {"refractive index along c": "of the electrons alone, at long wavelengths; not at the measured wavelength", "refractive index in the basal plane": "of the electrons alone, at long wavelengths; not at the measured wavelength"}, "values": {"static permittivity along c": 28.7, "static permittivity in the basal plane": 24.6, "refractive index along c": 2.55, "refractive index in the basal plane": 2.37}, "minus_measured": {"static permittivity along c": 2.9, "static permittivity in the basal plane": 3.7}, "vCPU_hours": 0.15, "longest_run": "Our DFT code, revPBE+D3 DFPT Γ-point phonons, permittivity and Born charges with their ground state (12 atoms, 75 k-points, 144-point k-mesh for the field's response in a reduced basis): 34 s on 16 vCPUs (AMD EPYC)"}], "meta-GGAs": [{"method": "r²SCAN", "program": "our DFT code", "structure_from": "r²SCAN", "calculation": "the dielectric response", "qualified_as": {"refractive index along c": "of the electrons alone, at long wavelengths; not at the measured wavelength", "refractive index in the basal plane": "of the electrons alone, at long wavelengths; not at the measured wavelength"}, "caution": "Some of these results are doubtful; see the notes after them.", "values": {"static permittivity along c": 24.3, "static permittivity in the basal plane": 19.6, "refractive index along c": 2.33, "refractive index in the basal plane": 2.19}, "minus_measured": {"static permittivity along c": -1.4, "static permittivity in the basal plane": -1.3}, "vCPU_hours": 0.08, "longest_run": "Our DFT code, r²SCAN DFPT Γ-point phonons, permittivity and Born charges with their ground state (12 atoms, 75 k-points, 75-point k-mesh for the density and further k-points of its own for the field's response): 18 s on 16 vCPUs (AMD EPYC)", "notes_on_the_results": {"notes": ["The k-mesh may be coarse for the vibrations. It wasn't refined further, since a small error in their forces would change the static permittivity by under 4%."]}}, {"method": "r²SCAN", "program": "VASP 6.6.1", "structure_from": "r²SCAN", "calculation": "the dielectric response", "qualified_as": {"refractive index along c": "of the electrons alone, at long wavelengths; not at the measured wavelength", "refractive index in the basal plane": "of the electrons alone, at long wavelengths; not at the measured wavelength"}, "notes": ["VASP calculated the response to a field from finite fields, and the vibrations at Γ from displacements in r²SCAN, for the crystal as our DFT code relaxed it."], "values": {"static permittivity along c": 24.2, "static permittivity in the basal plane": 19.0, "refractive index along c": 2.33, "refractive index in the basal plane": 2.19}, "minus_measured": {"static permittivity along c": -1.6, "static permittivity in the basal plane": -1.9}}, {"method": "r²SCAN+D3", "program": "our DFT code", "structure_from": "r²SCAN+D3", "calculation": "the dielectric response", "qualified_as": {"refractive index along c": "of the electrons alone, at long wavelengths; not at the measured wavelength", "refractive index in the basal plane": "of the electrons alone, at long wavelengths; not at the measured wavelength"}, "values": {"static permittivity along c": 23.9, "static permittivity in the basal plane": 20.4, "refractive index along c": 2.36, "refractive index in the basal plane": 2.21}, "minus_measured": {"static permittivity along c": -1.9, "static permittivity in the basal plane": -0.5}, "vCPU_hours": 0.34, "longest_run": "Our DFT code, r²SCAN+D3 DFPT Γ-point phonons, permittivity and Born charges with their ground state (12 atoms, 75 k-points, 144-point k-mesh for the field's response in a reduced basis): 77 s on 16 vCPUs (AMD EPYC)"}, {"method": "r²SCAN+D4", "program": "our DFT code", "structure_from": "r²SCAN+D4", "calculation": "the dielectric response", "values": {"static permittivity along c": 23.9, "static permittivity in the basal plane": 20.3}, "minus_measured": {"static permittivity along c": -1.9, "static permittivity in the basal plane": -0.6}, "vCPU_hours": 0.28, "longest_run": "Our DFT code, r²SCAN DFPT permittivity and Born charges with their ground state (12 atoms, 75 k-points, 144-point k-mesh for the field's response in a reduced basis): 3.0 min on 4 vCPUs (Intel Xeon 6975P-C)", "time_is_shared_with": ["r²SCAN, of the electrons alone, at long wavelengths"]}, {"method": "r²SCAN+rVV10", "program": "our DFT code", "structure_from": "r²SCAN+rVV10", "calculation": "the dielectric response", "values": {"static permittivity along c": 24.1, "static permittivity in the basal plane": 20.8}, "minus_measured": {"static permittivity along c": -1.6, "static permittivity in the basal plane": -0.1}, "vCPU_hours": 0.82, "longest_run": "Our DFT code, r²SCAN DFPT permittivity and Born charges with their ground state (12 atoms, 75 k-points, 144-point k-mesh for the field's response in a reduced basis): 1.7 min on 16 vCPUs (AMD EPYC)", "time_is_shared_with": ["r²SCAN, of the electrons alone, at long wavelengths"]}, {"method": "r²SCAN, of the electrons alone, at long wavelengths", "program": "our DFT code", "structure_from": "r²SCAN+rVV10", "calculation": "the dielectric response", "qualified_as": {"refractive index along c": "not at the measured wavelength", "refractive index in the basal plane": "not at the measured wavelength"}, "values": {"refractive index along c": 2.37, "refractive index in the basal plane": 2.22}, "vCPU_hours": 0.82, "longest_run": "Our DFT code, r²SCAN DFPT permittivity and Born charges with their ground state (12 atoms, 75 k-points, 144-point k-mesh for the field's response in a reduced basis): 1.7 min on 16 vCPUs (AMD EPYC)", "time_is_shared_with": ["r²SCAN+rVV10"]}, {"method": "r²SCAN, of the electrons alone, at long wavelengths", "program": "our DFT code", "structure_from": "r²SCAN+D4", "calculation": "the dielectric response", "qualified_as": {"refractive index along c": "not at the measured wavelength", "refractive index in the basal plane": "not at the measured wavelength"}, "values": {"refractive index along c": 2.36, "refractive index in the basal plane": 2.21}, "vCPU_hours": 0.28, "longest_run": "Our DFT code, r²SCAN DFPT permittivity and Born charges with their ground state (12 atoms, 75 k-points, 144-point k-mesh for the field's response in a reduced basis): 3.0 min on 4 vCPUs (Intel Xeon 6975P-C)", "time_is_shared_with": ["r²SCAN+D4"]}], "hybrid functionals": [{"method": "B3LYP", "program": "our DFT code", "structure_from": "B3LYP", "calculation": "the dielectric response", "qualified_as": {"refractive index along c": "of the electrons alone, at long wavelengths; not at the measured wavelength", "refractive index in the basal plane": "of the electrons alone, at long wavelengths; not at the measured wavelength"}, "caution": "Some of these results are doubtful; see the notes after them.", "values": {"static permittivity along c": 27.2, "static permittivity in the basal plane": 17.6, "refractive index along c": 2.18, "refractive index in the basal plane": 2.06}, "minus_measured": {"static permittivity along c": 1.4, "static permittivity in the basal plane": -3.3}, "vCPU_hours": 3.8, "longest_run": "Our DFT code, B3LYP DFPT Γ-point phonons with their ground state (12 atoms, 32 k-points): 6.6 min on 16 vCPUs (Intel Xeon)"}, {"method": "HSE06", "program": "our DFT code", "structure_from": "HSE06", "calculation": "the dielectric response", "qualified_as": {"refractive index along c": "of the electrons alone, at long wavelengths; not at the measured wavelength", "refractive index in the basal plane": "of the electrons alone, at long wavelengths; not at the measured wavelength"}, "values": {"static permittivity along c": 22.6, "static permittivity in the basal plane": 17.7, "refractive index along c": 2.21, "refractive index in the basal plane": 2.09}, "minus_measured": {"static permittivity along c": -3.1, "static permittivity in the basal plane": -3.2}, "vCPU_hours": 5.9, "longest_run": "Our DFT code, HSE06 DFPT permittivity and Born charges with their ground state (12 atoms, 18 k-points, 4×4×4 k-mesh for the field's response in a reduced basis, 18-point k-mesh for the exact exchange in that response): 13 min on 16 vCPUs (AMD EPYC)"}, {"method": "HSE06+D3", "program": "our DFT code", "structure_from": "HSE06+D3", "calculation": "the dielectric response", "qualified_as": {"refractive index along c": "of the electrons alone, at long wavelengths; not at the measured wavelength", "refractive index in the basal plane": "of the electrons alone, at long wavelengths; not at the measured wavelength"}, "values": {"static permittivity along c": 21.7, "static permittivity in the basal plane": 19.7, "refractive index along c": 2.29, "refractive index in the basal plane": 2.15}, "minus_measured": {"static permittivity along c": -4.1, "static permittivity in the basal plane": -1.2}, "vCPU_hours": 4.9, "longest_run": "Our DFT code, HSE06 DFPT permittivity and Born charges with their ground state (12 atoms, 18 k-points, 4×4×4 k-mesh for the field's response in a reduced basis, 18-point k-mesh for the exact exchange in that response): 14 min on 16 vCPUs (Intel Xeon)"}, {"method": "HSEsol", "program": "our DFT code", "structure_from": "HSEsol", "calculation": "the dielectric response", "qualified_as": {"refractive index along c": "of the electrons alone, at long wavelengths; not at the measured wavelength", "refractive index in the basal plane": "of the electrons alone, at long wavelengths; not at the measured wavelength"}, "values": {"static permittivity along c": 21.7, "static permittivity in the basal plane": 19.6, "refractive index along c": 2.28, "refractive index in the basal plane": 2.15}, "minus_measured": {"static permittivity along c": -4.1, "static permittivity in the basal plane": -1.3}, "vCPU_hours": 4.6, "longest_run": "Our DFT code, HSEsol DFPT Γ-point phonons with their ground state (12 atoms, 32 k-points): 7.7 min on 16 vCPUs (AMD EPYC)"}, {"method": "PBE0", "program": "our DFT code", "structure_from": "PBE0", "calculation": "the dielectric response", "qualified_as": {"refractive index along c": "of the electrons alone, at long wavelengths; not at the measured wavelength", "refractive index in the basal plane": "of the electrons alone, at long wavelengths; not at the measured wavelength"}, "caution": "Some of these results are doubtful; see the notes after them.", "values": {"static permittivity along c": 22.8, "static permittivity in the basal plane": 17.9, "refractive index along c": 2.21, "refractive index in the basal plane": 2.09}, "minus_measured": {"static permittivity along c": -2.9, "static permittivity in the basal plane": -3.0}, "vCPU_hours": 2.8, "longest_run": "Our DFT code, PBE0 DFPT Γ-point phonons with their ground state (12 atoms, 32 k-points): 6.7 min on 16 vCPUs (Intel Xeon)"}, {"method": "r²SCAN with independent particles and HSE06's gap, at 589 nm", "program": "our DFT code", "structure_from": "r²SCAN", "calculation": "an absorption spectrum", "qualified_as": {"refractive index": "a mean over directions; not at the measured wavelength"}, "values": {"refractive index": 2.29}, "vCPU_hours": 0.28, "longest_run": "Our DFT code, r²SCAN single point with independent-particle optics (12 atoms, 96 k-points, 39 empty bands): 2.1 min on 4 vCPUs (AMD EPYC)", "time_is_shared_with": ["r²SCAN with independent particles and HSE06's gap, at long wavelengths"]}, {"method": "r²SCAN with independent particles and HSE06's gap, at long wavelengths", "program": "our DFT code", "structure_from": "r²SCAN", "calculation": "an absorption spectrum", "qualified_as": {"refractive index": "a mean over directions; not at the measured wavelength"}, "values": {"refractive index": 2.21}, "vCPU_hours": 0.28, "longest_run": "Our DFT code, r²SCAN single point with independent-particle optics (12 atoms, 96 k-points, 39 empty bands): 2.1 min on 4 vCPUs (AMD EPYC)", "time_is_shared_with": ["r²SCAN with independent particles and HSE06's gap, at 589 nm"]}, {"method": "r²SCAN0", "program": "our DFT code", "structure_from": "r²SCAN0", "calculation": "the dielectric response", "qualified_as": {"refractive index along c": "of the electrons alone, at long wavelengths; not at the measured wavelength", "refractive index in the basal plane": "of the electrons alone, at long wavelengths; not at the measured wavelength"}, "caution": "Some of these results are doubtful; see the notes after them.", "values": {"static permittivity along c": 20.9, "static permittivity in the basal plane": 17.0, "refractive index along c": 2.17, "refractive index in the basal plane": 2.05}, "minus_measured": {"static permittivity along c": -4.9, "static permittivity in the basal plane": -3.9}, "vCPU_hours": 2.8, "longest_run": "Our DFT code, r²SCAN0 DFPT Γ-point phonons with their ground state (12 atoms, 32 k-points): 4.6 min on 16 vCPUs (AMD EPYC)"}, {"method": "r²SCANh", "program": "our DFT code", "structure_from": "r²SCANh", "calculation": "the dielectric response", "qualified_as": {"refractive index along c": "of the electrons alone, at long wavelengths; not at the measured wavelength", "refractive index in the basal plane": "of the electrons alone, at long wavelengths; not at the measured wavelength"}, "caution": "Some of these results are doubtful; see the notes after them.", "values": {"static permittivity along c": 22.8, "static permittivity in the basal plane": 18.4, "refractive index along c": 2.26, "refractive index in the basal plane": 2.13}, "minus_measured": {"static permittivity along c": -2.9, "static permittivity in the basal plane": -2.5}, "vCPU_hours": 2.7, "longest_run": "Our DFT code, r²SCANh DFPT Γ-point phonons with their ground state (12 atoms, 32 k-points): 6.0 min on 16 vCPUs (AMD EPYC)"}]}, "notes_on_the_results": {"notes_on_several_methods": [{"methods": ["B3LYP", "PBE0", "r²SCAN0", "r²SCANh"], "note": "The field's k-mesh was a little too coarse. So the response is corrected by two thirds of the change that r²SCAN shows from that mesh to a converged one, since HSE06's electronic permittivity changed by about that share in our tests."}]}}